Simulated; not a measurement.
{"formula": "Ti", "space_group": "P6_3/mmc", "property": "sound and Debye temperature", "units": {"longitudinal speed of sound": "km/s", "transverse speed of sound": "km/s", "Debye temperature": "K"}, "notes": ["The starting structure is a measured one from the Crystallography Open Database, with 2 atoms in the primitive cell.", "A method without structure_from relaxed the crystal itself. Its time sums all of its runs on this crystal, with any search of magnetic orders. A method with structure_from starts from that ground state, whose runs its time leaves out, and so does one with relaxed_again_from, which then relaxes the crystal by its own method. Runs on elements and free atoms, which many crystals share, are mostly left out too. Machines differ, so like runs' times can differ severalfold. K-points are counted before symmetry."], "notes_on_several_methods": [{"methods": ["B3LYP, from the polycrystal's moduli", "PBE0, from the polycrystal's moduli", "r²SCAN0, from the polycrystal's moduli", "r²SCANh, from the polycrystal's moduli"], "note": "With unscreened exchange a metal's shear constants may be further off."}, {"methods": ["B3LYP, from the polycrystal's moduli", "HSEsol, from the polycrystal's moduli", "PBE0, from the polycrystal's moduli", "r²SCAN0, from the polycrystal's moduli", "r²SCANh, from the polycrystal's moduli"], "note": "Those differ slightly, which adds to the error of any difference between the runs, and can by itself fail a check."}], "caution": "Some of these results are doubtful; see the notes after them.", "measured": [{"quantity": "longitudinal speed of sound", "value": 6.07, "conditions": "at room temperature", "source": "quoted by Wikipedia"}, {"quantity": "transverse speed of sound", "value": 3.12, "conditions": "at room temperature", "source": "quoted by Wikipedia"}, {"quantity": "Debye temperature", "value": 420, "conditions": "from the low-temperature heat capacity, on a polycrystal", "source": "Collings et al., Technical Report AFML-TR-72-171, 1972"}], "calculated": {"the local density approximation": [{"method": "LDA, from the elastic constants", "program": "our DFT code", "structure_from": "LDA", "calculation": "Christoffel's equation for sound", "values": {"longitudinal speed of sound": 6.13, "transverse speed of sound": 2.98, "Debye temperature": 394}, "minus_measured": {"longitudinal speed of sound": 0.06, "transverse speed of sound": -0.14, "Debye temperature": -26}, "vCPU_hours": 0.23, "longest_run": "Our DFT code, LDA relaxation in a fixed cell for the elastic constants (2 atoms, 14,112 k-points, 3 steps): 31 s on 16 vCPUs (Intel Xeon)"}], "GGAs": [{"method": "AM05, from the elastic constants", "program": "VASP 6.6.1", "structure_from": "AM05", "calculation": "Christoffel's equation for sound", "values": {"longitudinal speed of sound": 6.19, "transverse speed of sound": 3.16, "Debye temperature": 411}, "minus_measured": {"longitudinal speed of sound": 0.12, "transverse speed of sound": 0.04, "Debye temperature": -9}}, {"method": "BLYP, from the elastic constants", "program": "our DFT code", "structure_from": "BLYP", "calculation": "Christoffel's equation for sound", "values": {"longitudinal speed of sound": 6.02, "transverse speed of sound": 3.08, "Debye temperature": 393}, "minus_measured": {"longitudinal speed of sound": -0.05, "transverse speed of sound": -0.04, "Debye temperature": -27}, "vCPU_hours": 0.18, "longest_run": "Our DFT code, BLYP relaxation in a fixed cell for the elastic constants (2 atoms, 14,112 k-points, 3 steps): 21 s on 16 vCPUs (AMD EPYC)"}, {"method": "PBE, from the elastic constants", "program": "our DFT code", "structure_from": "PBE", "calculation": "Christoffel's equation for sound", "values": {"longitudinal speed of sound": 6.2, "transverse speed of sound": 3.23, "Debye temperature": 415}, "minus_measured": {"longitudinal speed of sound": 0.13, "transverse speed of sound": 0.11, "Debye temperature": -5}, "vCPU_hours": 0.2, "longest_run": "Our DFT code, PBE relaxation in a fixed cell for the elastic constants (2 atoms, 14,112 k-points, 3 steps): 31 s on 16 vCPUs (Intel Xeon)"}, {"method": "PBEsol, from the elastic constants", "program": "our DFT code", "structure_from": "PBEsol", "calculation": "Christoffel's equation for sound", "values": {"longitudinal speed of sound": 6.19, "transverse speed of sound": 3.15, "Debye temperature": 411}, "minus_measured": {"longitudinal speed of sound": 0.12, "transverse speed of sound": 0.03, "Debye temperature": -9}, "vCPU_hours": 0.15, "longest_run": "Our DFT code, PBEsol relaxation in a fixed cell for the elastic constants (2 atoms, 14,112 k-points, 3 steps): 21 s on 16 vCPUs (AMD EPYC)"}, {"method": "revPBE, from the elastic constants", "program": "our DFT code", "structure_from": "revPBE", "calculation": "Christoffel's equation for sound", "values": {"longitudinal speed of sound": 6.18, "transverse speed of sound": 3.27, "Debye temperature": 417}, "minus_measured": {"longitudinal speed of sound": 0.11, "transverse speed of sound": 0.15, "Debye temperature": -3}, "vCPU_hours": 0.2, "longest_run": "Our DFT code, revPBE relaxation in a fixed cell for the elastic constants (2 atoms, 14,112 k-points, 3 steps): 26 s on 16 vCPUs (AMD EPYC)"}, {"method": "RPBE, from the elastic constants", "program": "our DFT code", "structure_from": "RPBE", "calculation": "Christoffel's equation for sound", "values": {"longitudinal speed of sound": 6.18, "transverse speed of sound": 3.29, "Debye temperature": 418}, "minus_measured": {"longitudinal speed of sound": 0.11, "transverse speed of sound": 0.17, "Debye temperature": -2}, "vCPU_hours": 0.25, "longest_run": "Our DFT code, RPBE relaxation in a fixed cell for the elastic constants (2 atoms, 13,122 k-points, 3 steps): 28 s on 16 vCPUs (Intel Xeon)"}], "GGAs with dispersion forces": [{"method": "BEEF-vdW, from the elastic constants", "program": "VASP 6.6.1", "structure_from": "BEEF-vdW", "calculation": "Christoffel's equation for sound", "values": {"longitudinal speed of sound": 6.23, "transverse speed of sound": 3.23, "Debye temperature": 416}, "minus_measured": {"longitudinal speed of sound": 0.16, "transverse speed of sound": 0.11, "Debye temperature": -4}}, {"method": "optB86b-vdW, from the elastic constants", "program": "VASP 6.6.1", "structure_from": "optB86b-vdW", "calculation": "Christoffel's equation for sound", "values": {"longitudinal speed of sound": 6.19, "transverse speed of sound": 3.17, "Debye temperature": 411}, "minus_measured": {"longitudinal speed of sound": 0.12, "transverse speed of sound": 0.05, "Debye temperature": -9}}, {"method": "optB88-vdW, from the elastic constants", "program": "VASP 6.6.1", "structure_from": "optB88-vdW", "calculation": "Christoffel's equation for sound", "values": {"longitudinal speed of sound": 6.14, "transverse speed of sound": 3.12, "Debye temperature": 404}, "minus_measured": {"longitudinal speed of sound": 0.07, "transverse speed of sound": 0.0, "Debye temperature": -16}}, {"method": "PBE+D3, from the elastic constants", "program": "our DFT code", "structure_from": "PBE+D3", "calculation": "Christoffel's equation for sound", "values": {"longitudinal speed of sound": 6.23, "transverse speed of sound": 3.21, "Debye temperature": 420}, "minus_measured": {"longitudinal speed of sound": 0.16, "transverse speed of sound": 0.09, "Debye temperature": 0}, "vCPU_hours": 0.15, "longest_run": "Our DFT code, PBE+D3 relaxation in a fixed cell for the elastic constants (2 atoms, 14,112 k-points, 3 steps): 21 s on 16 vCPUs (AMD EPYC)"}, {"method": "rev-vdW-DF2, from the elastic constants", "program": "VASP 6.6.1", "structure_from": "rev-vdW-DF2", "calculation": "Christoffel's equation for sound", "values": {"longitudinal speed of sound": 6.17, "transverse speed of sound": 3.15, "Debye temperature": 409}, "minus_measured": {"longitudinal speed of sound": 0.1, "transverse speed of sound": 0.03, "Debye temperature": -11}}, {"method": "revPBE+D3, from the elastic constants", "program": "our DFT code", "structure_from": "revPBE+D3", "calculation": "Christoffel's equation for sound", "values": {"longitudinal speed of sound": 6.26, "transverse speed of sound": 3.24, "Debye temperature": 428}, "minus_measured": {"longitudinal speed of sound": 0.19, "transverse speed of sound": 0.12, "Debye temperature": 8}, "vCPU_hours": 0.23, "longest_run": "Our DFT code, revPBE+D3 relaxation in a fixed cell for the elastic constants (2 atoms, 14,112 k-points, 3 steps): 33 s on 16 vCPUs (Intel Xeon)"}, {"method": "rVV10, from the elastic constants", "program": "VASP 6.6.1", "structure_from": "rVV10", "calculation": "Christoffel's equation for sound", "values": {"longitudinal speed of sound": 6.25, "transverse speed of sound": 3.21, "Debye temperature": 413}, "minus_measured": {"longitudinal speed of sound": 0.18, "transverse speed of sound": 0.09, "Debye temperature": -7}}, {"method": "vdW-DF-cx, from the elastic constants", "program": "VASP 6.6.1", "structure_from": "vdW-DF-cx", "calculation": "Christoffel's equation for sound", "values": {"longitudinal speed of sound": 6.2, "transverse speed of sound": 3.17, "Debye temperature": 412}, "minus_measured": {"longitudinal speed of sound": 0.13, "transverse speed of sound": 0.05, "Debye temperature": -8}}, {"method": "vdW-DF2, from the elastic constants", "program": "VASP 6.6.1", "structure_from": "vdW-DF2", "calculation": "Christoffel's equation for sound", "values": {"longitudinal speed of sound": 6.08, "transverse speed of sound": 3.12, "Debye temperature": 397}, "minus_measured": {"longitudinal speed of sound": 0.01, "transverse speed of sound": 0.0, "Debye temperature": -23}}, {"method": "vdW-DF3-opt2, from the elastic constants", "program": "VASP 6.6.1", "structure_from": "vdW-DF3-opt2", "calculation": "Christoffel's equation for sound", "values": {"longitudinal speed of sound": 6.17, "transverse speed of sound": 3.14, "Debye temperature": 408}, "minus_measured": {"longitudinal speed of sound": 0.1, "transverse speed of sound": 0.02, "Debye temperature": -12}}], "meta-GGAs": [{"method": "LAK, from the elastic constants", "program": "VASP 6.6.1", "structure_from": "LAK", "calculation": "Christoffel's equation for sound", "values": {"longitudinal speed of sound": 6.68, "transverse speed of sound": 3.67, "Debye temperature": 464}, "minus_measured": {"longitudinal speed of sound": 0.61, "transverse speed of sound": 0.55, "Debye temperature": 44}}, {"method": "MS2, from the elastic constants", "program": "VASP 6.6.1", "structure_from": "MS2", "calculation": "Christoffel's equation for sound", "values": {"longitudinal speed of sound": 6.63, "transverse speed of sound": 3.63, "Debye temperature": 467}, "minus_measured": {"longitudinal speed of sound": 0.56, "transverse speed of sound": 0.51, "Debye temperature": 47}}, {"method": "OFR2, from the elastic constants", "program": "VASP 6.6.1", "structure_from": "OFR2", "calculation": "Christoffel's equation for sound", "values": {"longitudinal speed of sound": 6.48, "transverse speed of sound": 3.46, "Debye temperature": 448}, "minus_measured": {"longitudinal speed of sound": 0.41, "transverse speed of sound": 0.34, "Debye temperature": 28}}, {"method": "revTPSS, from the elastic constants", "program": "VASP 6.6.1", "structure_from": "revTPSS", "calculation": "Christoffel's equation for sound", "values": {"longitudinal speed of sound": 6.38, "transverse speed of sound": 3.34, "Debye temperature": 433}, "minus_measured": {"longitudinal speed of sound": 0.31, "transverse speed of sound": 0.22, "Debye temperature": 13}}, {"method": "r²SCAN+D3, from the elastic constants", "program": "our DFT code", "structure_from": "r²SCAN+D3", "calculation": "Christoffel's equation for sound", "values": {"longitudinal speed of sound": 6.43, "transverse speed of sound": 3.41, "Debye temperature": 441}, "minus_measured": {"longitudinal speed of sound": 0.36, "transverse speed of sound": 0.29, "Debye temperature": 21}, "vCPU_hours": 0.32, "longest_run": "Our DFT code, r²SCAN+D3 relaxation in a fixed cell for the elastic constants (2 atoms, 14,112 k-points, 3 steps): 33 s on 16 vCPUs (AMD EPYC)"}, {"method": "r²SCAN+D4, from the elastic constants", "program": "our DFT code", "structure_from": "r²SCAN+D4", "calculation": "Christoffel's equation for sound", "values": {"longitudinal speed of sound": 6.42, "transverse speed of sound": 3.41, "Debye temperature": 440}, "minus_measured": {"longitudinal speed of sound": 0.35, "transverse speed of sound": 0.29, "Debye temperature": 20}, "vCPU_hours": 0.34, "longest_run": "Our DFT code, r²SCAN+D4 relaxation in a fixed cell for the elastic constants (2 atoms, 14,112 k-points, 4 steps): 40 s on 16 vCPUs (AMD EPYC)"}, {"method": "r²SCAN+rVV10, from the elastic constants", "program": "our DFT code", "structure_from": "r²SCAN+rVV10", "calculation": "Christoffel's equation for sound", "values": {"longitudinal speed of sound": 6.43, "transverse speed of sound": 3.42, "Debye temperature": 441}, "minus_measured": {"longitudinal speed of sound": 0.36, "transverse speed of sound": 0.3, "Debye temperature": 21}, "vCPU_hours": 0.62, "longest_run": "Our DFT code, r²SCAN+rVV10 relaxation in a fixed cell for the elastic constants (2 atoms, 14,112 k-points, 4 steps): 68 s on 16 vCPUs (Intel Xeon)"}, {"method": "r²SCAN, from the elastic constants", "program": "our DFT code", "structure_from": "r²SCAN", "calculation": "Christoffel's equation for sound", "values": {"longitudinal speed of sound": 6.41, "transverse speed of sound": 3.41, "Debye temperature": 439}, "minus_measured": {"longitudinal speed of sound": 0.34, "transverse speed of sound": 0.29, "Debye temperature": 19}, "vCPU_hours": 0.3, "longest_run": "Our DFT code, r²SCAN relaxation in a fixed cell for the elastic constants (2 atoms, 14,112 k-points, 4 steps): 39 s on 16 vCPUs (AMD EPYC)"}, {"method": "r²SCAN, from the elastic constants", "program": "VASP 6.6.1", "structure_from": "r²SCAN", "calculation": "Christoffel's equation for sound", "values": {"longitudinal speed of sound": 6.41, "transverse speed of sound": 3.42, "Debye temperature": 439}, "minus_measured": {"longitudinal speed of sound": 0.34, "transverse speed of sound": 0.3, "Debye temperature": 19}}, {"method": "SCAN, from the elastic constants", "program": "VASP 6.6.1", "structure_from": "SCAN", "calculation": "Christoffel's equation for sound", "values": {"longitudinal speed of sound": 6.41, "transverse speed of sound": 3.41, "Debye temperature": 439}, "minus_measured": {"longitudinal speed of sound": 0.34, "transverse speed of sound": 0.29, "Debye temperature": 19}}], "hybrid functionals": [{"method": "B3LYP, from the polycrystal's moduli", "program": "our DFT code", "structure_from": "B3LYP", "calculation": "small strains in a hybrid", "notes": ["Our DFT code strained the relaxed crystal in B3LYP. Its stresses are corrected for a coarse k-mesh by runs of r²SCAN."], "caution": "Some of these results are doubtful; see the notes after them.", "values": {"Debye temperature": 501}, "minus_measured": {"Debye temperature": 81}, "vCPU_hours": 11, "longest_run": "Our DFT code, B3LYP relaxation in a fixed cell for the elastic constants (2 atoms, 1,521 k-points, 9 steps): 16 min on 16 vCPUs (Intel Xeon)", "notes_on_the_results": {"notes": ["With 2,250 k-points on the coarse mesh in place of 1,521, the bulk and shear moduli are 121 and 68.0 GPa, and single strains' stiffnesses move by up to 7%."]}}, {"method": "HSE06+D3, from the polycrystal's moduli", "program": "our DFT code", "structure_from": "HSE06+D3", "calculation": "small strains in HSE06", "notes": ["Our DFT code strained the relaxed crystal in HSE06+D3. Its stresses are corrected for a coarse k-mesh by runs of r²SCAN+rVV10."], "caution": "Some of these results are doubtful; see the notes after them.", "values": {"Debye temperature": 522}, "minus_measured": {"Debye temperature": 102}, "vCPU_hours": 5.8, "longest_run": "Our DFT code, HSE06+D3 relaxation in a fixed cell for the elastic constants (2 atoms, 1,764 k-points, 3 steps): 5.9 min on 16 vCPUs (AMD EPYC)", "notes_on_the_results": {"notes": ["With 2,560 k-points on the coarse mesh in place of 1,764, the bulk and shear moduli are 140 and 77.9 GPa, and single strains' stiffnesses move by up to 1%."]}}, {"method": "HSE06, from the polycrystal's moduli", "program": "our DFT code", "structure_from": "HSE06", "calculation": "small strains in HSE06", "notes": ["Our DFT code strained the relaxed crystal in HSE06. Its stresses are corrected for a coarse k-mesh by runs of r²SCAN."], "caution": "Some of these results are doubtful; see the notes after them.", "values": {"Debye temperature": 510}, "minus_measured": {"Debye temperature": 90}, "vCPU_hours": 4.6, "longest_run": "Our DFT code, HSE06 relaxation in a fixed cell for the elastic constants (2 atoms, 1,521 k-points, 3 steps): 4.2 min on 16 vCPUs (AMD EPYC)", "notes_on_the_results": {"notes": ["With 2,250 k-points on the coarse mesh in place of 1,521, the bulk and shear moduli are 128 and 73.1 GPa, and single strains' stiffnesses move by up to 2%."]}}, {"method": "HSEsol, from the polycrystal's moduli", "program": "our DFT code", "structure_from": "HSEsol", "calculation": "small strains in a hybrid", "notes": ["Our DFT code strained the relaxed crystal in HSEsol. Its stresses are corrected for a coarse k-mesh by runs of r²SCAN."], "caution": "Some of these results are doubtful; see the notes after them.", "values": {"Debye temperature": 509}, "minus_measured": {"Debye temperature": 89}, "vCPU_hours": 7.7, "longest_run": "Our DFT code, HSEsol single point for the elastic constants (2 atoms, 2,560 k-points): 5.3 min on 16 vCPUs (Intel Xeon)", "notes_on_the_results": {"notes": ["With 2,560 k-points on the coarse mesh in place of 1,764, the bulk and shear moduli are 133 and 73.4 GPa, and single strains' stiffnesses move by up to 1%."]}}, {"method": "PBE0, from the polycrystal's moduli", "program": "our DFT code", "structure_from": "PBE0", "calculation": "small strains in a hybrid", "notes": ["Our DFT code strained the relaxed crystal in PBE0. Its stresses are corrected for a coarse k-mesh by runs of r²SCAN."], "caution": "Some of these results are doubtful; see the notes after them.", "values": {"Debye temperature": 547}, "minus_measured": {"Debye temperature": 127}, "vCPU_hours": 9.5, "longest_run": "Our DFT code, PBE0 relaxation in a fixed cell for the elastic constants (2 atoms, 1,521 k-points, 10 steps): 10 min on 16 vCPUs (AMD EPYC)", "notes_on_the_results": {"notes": ["With 2,250 k-points on the coarse mesh in place of 1,521, the bulk and shear moduli are 129 and 79.6 GPa, and single strains' stiffnesses move by up to 12%."]}}, {"method": "r²SCAN0, from the polycrystal's moduli", "program": "our DFT code", "structure_from": "r²SCAN0", "calculation": "small strains in a hybrid", "notes": ["Our DFT code strained the relaxed crystal in r²SCAN0. Its stresses are corrected for a coarse k-mesh by runs of r²SCAN."], "caution": "Some of these results are doubtful; see the notes after them.", "values": {"Debye temperature": 554}, "minus_measured": {"Debye temperature": 134}, "vCPU_hours": 9.6, "longest_run": "Our DFT code, r²SCAN0 relaxation in a fixed cell for the elastic constants (2 atoms, 1,521 k-points, 10 steps): 11 min on 16 vCPUs (AMD EPYC)", "notes_on_the_results": {"notes": ["With 2,250 k-points on the coarse mesh in place of 1,521, the bulk and shear moduli are 133 and 81.6 GPa, and single strains' stiffnesses move by up to 13%."]}}, {"method": "r²SCANh, from the polycrystal's moduli", "program": "our DFT code", "structure_from": "r²SCANh", "calculation": "small strains in a hybrid", "notes": ["Our DFT code strained the relaxed crystal in r²SCANh. Its stresses are corrected for a coarse k-mesh by runs of r²SCAN."], "caution": "Some of these results are doubtful; see the notes after them.", "values": {"Debye temperature": 487}, "minus_measured": {"Debye temperature": 67}, "vCPU_hours": 5.0, "longest_run": "Our DFT code, r²SCANh single point for the elastic constants (2 atoms, 2,250 k-points): 3.3 min on 16 vCPUs (Intel Xeon)", "notes_on_the_results": {"notes": ["With 2,250 k-points on the coarse mesh in place of 1,521, the bulk and shear moduli are 124 and 65.8 GPa, and single strains' stiffnesses move by up to 3%."]}}]}, "notes_on_the_results": {"notes_on_several_methods": [{"methods": ["B3LYP, from the polycrystal's moduli", "HSE06+D3, from the polycrystal's moduli", "HSE06, from the polycrystal's moduli", "HSEsol, from the polycrystal's moduli", "PBE0, from the polycrystal's moduli", "r²SCAN0, from the polycrystal's moduli", "r²SCANh, from the polycrystal's moduli"], "note": "r²SCAN has next to no gap there, so that correction is rough."}]}}